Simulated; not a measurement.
{"formula": "ScIr", "space_group": "Pm-3m", "property": "formation and cohesive energy", "units": {"formation energy": "eV per atom", "cohesive energy": "eV per atom"}, "notes": ["A measured enthalpy of formation is usually for about 298 K, and from the elements in their standard states. It includes zero-point motion and the heat that the compound and its elements take up from 0 K, which a calculated formation energy leaves out.", "The measured volume is a single paper's, mostly at room temperature, and other papers' can differ from it by 1 or 2%.", "The starting structure is a measured one from the Crystallography Open Database, with 2 atoms in the primitive cell.", "Each ground state has the lowest of a few collinear magnetic orders, which needn't be the real crystal's.", "A method without structure_from relaxed the crystal itself. Its time sums all of its runs on this crystal, with any search of magnetic orders. A method with structure_from starts from that ground state, whose runs its time leaves out, and so does one with relaxed_again_from, which then relaxes the crystal by its own method. Runs on elements and free atoms, which many crystals share, are mostly left out too. Machines differ, so like runs' times can differ severalfold. K-points are counted before symmetry."], "notes_on_several_methods": [{"methods": ["r²SCAN", "r²SCAN, corrected for spin–orbit coupling"], "note": "Its formation energy is from hcp Sc (space group P6_3/mmc, ferromagnetic in r²SCAN, unlike the real metal; the moments lower it by about 40 meV per atom) and fcc Ir (space group Fm-3m)."}], "measured": [{"quantity": "enthalpy of formation", "value": -0.93, "conditions": "give or take 0.031, by direct synthesis calorimetry, taken here to be of the form with space group Pm-3m", "source": "Selhaoui and Kleppa, Journal of Alloys and Compounds, 1993"}, {"quantity": "cohesive energy", "value": 6.33, "conditions": "as an enthalpy, which we made from the first enthalpy of formation above and the elements' measured enthalpies of atomisation at 298 K", "source": "for the elements, McBride et al., NASA Glenn Coefficients for Calculating Thermodynamic Properties of Individual Species, 2002; Li, A Compendium of Geochemistry, 2000, Table I-2, mostly from the NBS tables of 1982", "remark": "Vibrations, and the free atoms' spin–orbit coupling, usually put such a value below the cohesive energy that is calculated without them, most of all with light or with heavy elements."}], "calculated": {"learned potentials": [{"method": "MACE-MPA-0 (a learned potential that was trained on PBE), at its own relaxed structure and not DFT's", "program": "UPET 0.3.1; MACE 0.3.16; ASE 3.30", "values": {"formation energy": -1.017}, "minus_measured": {"formation energy": -0.087}, "vCPU_hours": 0.14, "longest_run": "The learned potentials MACE-MPA-0, PET-MAD, PET-OMat and PET-OMATPES, relaxation in each (2 atoms): 26 s on 4 vCPUs (AMD EPYC)", "time_is_shared_with": ["PET-MAD", "PET-OMATPES", "PET-OMat"]}, {"method": "PET-MAD (a learned potential that was trained on r²SCAN), at its own relaxed structure and not DFT's", "program": "UPET 0.3.1; MACE 0.3.16; ASE 3.30", "values": {"formation energy": -1.132}, "minus_measured": {"formation energy": -0.202}, "vCPU_hours": 0.14, "longest_run": "The learned potentials MACE-MPA-0, PET-MAD, PET-OMat and PET-OMATPES, relaxation in each (2 atoms): 26 s on 4 vCPUs (AMD EPYC)", "time_is_shared_with": ["PET-OMATPES", "PET-OMat", "MACE-MPA-0"]}, {"method": "PET-OMat (a learned potential that was trained on PBE), at its own relaxed structure and not DFT's", "program": "UPET 0.3.1; MACE 0.3.16; ASE 3.30", "values": {"formation energy": -1.019}, "minus_measured": {"formation energy": -0.089}, "vCPU_hours": 0.14, "longest_run": "The learned potentials MACE-MPA-0, PET-MAD, PET-OMat and PET-OMATPES, relaxation in each (2 atoms): 26 s on 4 vCPUs (AMD EPYC)", "time_is_shared_with": ["PET-MAD", "PET-OMATPES", "MACE-MPA-0"]}, {"method": "PET-OMATPES (a learned potential that was trained on r²SCAN), at its own relaxed structure and not DFT's", "program": "UPET 0.3.1; MACE 0.3.16; ASE 3.30", "values": {"formation energy": -1.146}, "minus_measured": {"formation energy": -0.216}, "vCPU_hours": 0.14, "longest_run": "The learned potentials MACE-MPA-0, PET-MAD, PET-OMat and PET-OMATPES, relaxation in each (2 atoms): 26 s on 4 vCPUs (AMD EPYC)", "time_is_shared_with": ["PET-MAD", "PET-OMat", "MACE-MPA-0"]}], "the local density approximation": [{"method": "LDA", "program": "our DFT code", "notes": ["Its PAW files were made for PBE, and in tests two programs' LDA formation energies typically differed by 0.01 eV per atom, and by 0.02 in oxides."], "values": {"formation energy": -1.051}, "minus_measured": {"formation energy": -0.121}, "volume_above_measured_percent": -4.1, "magnetic_order": "none", "vCPU_hours": 0.033, "longest_run": "Our DFT code, LDA relaxation (2 atoms, 6,912 k-points, 4 steps): 8 s on 4 vCPUs (AMD EPYC)"}], "GGAs": [{"method": "AM05", "program": "VASP 6.6.1", "values": {"formation energy": -0.963}, "minus_measured": {"formation energy": -0.033}, "volume_above_measured_percent": -1.9, "magnetic_order": "none"}, {"method": "BLYP", "program": "our DFT code", "values": {"formation energy": -1.174}, "minus_measured": {"formation energy": -0.244}, "volume_above_measured_percent": 6.3, "magnetic_order": "none", "vCPU_hours": 0.037, "longest_run": "Our DFT code, BLYP relaxation (2 atoms, 6,912 k-points, 4 steps): 9 s on 4 vCPUs (Intel Xeon)"}, {"method": "PBE", "program": "VASP 6.6.1", "values": {"formation energy": -1.027}, "minus_measured": {"formation energy": -0.097}, "volume_above_measured_percent": 2.1, "magnetic_order": "none"}, {"method": "PBE", "program": "our DFT code", "values": {"formation energy": -1.019}, "minus_measured": {"formation energy": -0.089}, "volume_above_measured_percent": 2.1, "magnetic_order": "none", "vCPU_hours": 0.031, "longest_run": "Our DFT code, PBE relaxation (2 atoms, 2,916 k-points, 5 steps): 6 s on 4 vCPUs (Intel Xeon)"}, {"method": "PBEsol", "program": "our DFT code", "values": {"formation energy": -1.007}, "minus_measured": {"formation energy": -0.077}, "volume_above_measured_percent": -1.6, "magnetic_order": "none", "vCPU_hours": 0.04, "longest_run": "Our DFT code, PBEsol relaxation (2 atoms, 6,912 k-points, 4 steps): 10 s on 4 vCPUs (AMD EPYC)"}, {"method": "PBEsol", "program": "VASP 6.6.1", "values": {"formation energy": -1.009}, "minus_measured": {"formation energy": -0.079}, "volume_above_measured_percent": -1.6, "magnetic_order": "none"}, {"method": "revPBE", "program": "our DFT code", "notes": ["Its formation energy is from hcp Sc (space group P6_3/mmc, ferromagnetic in revPBE, unlike the real metal) and fcc Ir (space group Fm-3m)."], "values": {"formation energy": -1.002}, "minus_measured": {"formation energy": -0.072}, "volume_above_measured_percent": 3.7, "magnetic_order": "none", "vCPU_hours": 0.036, "longest_run": "Our DFT code, revPBE relaxation (2 atoms, 2,916 k-points, 5 steps): 8 s on 4 vCPUs (AMD EPYC)"}, {"method": "RPBE", "program": "our DFT code", "notes": ["Its formation energy is from hcp Sc (space group P6_3/mmc, ferromagnetic in RPBE, unlike the real metal) and fcc Ir (space group Fm-3m)."], "values": {"formation energy": -0.995}, "minus_measured": {"formation energy": -0.065}, "volume_above_measured_percent": 4.4, "magnetic_order": "none", "vCPU_hours": 0.034, "longest_run": "Our DFT code, RPBE relaxation (2 atoms, 2,916 k-points, 5 steps): 9 s on 4 vCPUs (AMD EPYC)"}], "GGAs with dispersion forces": [{"method": "BEEF-vdW", "program": "VASP 6.6.1", "notes": ["Its formation energy is from hcp Sc (space group P6_3/mmc, ferromagnetic in BEEF-vdW, unlike the real metal) and fcc Ir (space group Fm-3m)."], "values": {"formation energy": -1.047}, "minus_measured": {"formation energy": -0.117}, "volume_above_measured_percent": 2.7, "magnetic_order": "none"}, {"method": "optB86b-vdW", "program": "VASP 6.6.1", "values": {"formation energy": -1.065}, "minus_measured": {"formation energy": -0.135}, "volume_above_measured_percent": -0.1, "magnetic_order": "none"}, {"method": "optB88-vdW", "program": "VASP 6.6.1", "values": {"formation energy": -1.135}, "minus_measured": {"formation energy": -0.205}, "volume_above_measured_percent": 1.5, "magnetic_order": "none"}, {"method": "PBE+D3", "program": "our DFT code", "values": {"formation energy": -1.058}, "minus_measured": {"formation energy": -0.128}, "volume_above_measured_percent": -1.4, "magnetic_order": "none", "vCPU_hours": 0.034, "longest_run": "Our DFT code, PBE+D3 relaxation (2 atoms, 2,916 k-points, 5 steps): 6 s on 4 vCPUs (Intel Xeon)"}, {"method": "rev-vdW-DF2", "program": "VASP 6.6.1", "values": {"formation energy": -1.063}, "minus_measured": {"formation energy": -0.133}, "volume_above_measured_percent": 0.2, "magnetic_order": "none"}, {"method": "revPBE+D3", "program": "our DFT code", "values": {"formation energy": -1.073}, "minus_measured": {"formation energy": -0.143}, "volume_above_measured_percent": -2.9, "magnetic_order": "none", "vCPU_hours": 0.034, "longest_run": "Our DFT code, revPBE+D3 relaxation (2 atoms, 6,912 k-points, 4 steps): 8 s on 4 vCPUs (AMD EPYC)"}, {"method": "rVV10", "program": "VASP 6.6.1", "values": {"formation energy": -1.063}, "minus_measured": {"formation energy": -0.133}, "volume_above_measured_percent": 4.1, "magnetic_order": "none"}, {"method": "vdW-DF-cx", "program": "VASP 6.6.1", "values": {"formation energy": -1.042}, "minus_measured": {"formation energy": -0.112}, "volume_above_measured_percent": -1.2, "magnetic_order": "none"}, {"method": "vdW-DF2", "program": "VASP 6.6.1", "values": {"formation energy": -1.181}, "minus_measured": {"formation energy": -0.251}, "volume_above_measured_percent": 9.1, "magnetic_order": "none"}, {"method": "vdW-DF3-opt2", "program": "VASP 6.6.1", "values": {"formation energy": -1.065}, "minus_measured": {"formation energy": -0.135}, "volume_above_measured_percent": -0.2, "magnetic_order": "none"}, {"method": "BEEF-vdW, with its ensemble's spread", "program": "VASP 6.6.1", "relaxed_again_from": "r²SCAN", "uncertainty_of_the_calculation": {"formation energy": 0.16}, "values": {"formation energy": -1.047}, "minus_measured": {"formation energy": -0.117}}], "meta-GGAs": [{"method": "LAK", "program": "VASP 6.6.1", "notes": ["Its formation energy is from hcp Sc (space group P6_3/mmc, ferromagnetic in LAK, unlike the real metal) and fcc Ir (space group Fm-3m)."], "values": {"formation energy": -1.169}, "minus_measured": {"formation energy": -0.239}, "volume_above_measured_percent": 3.5, "magnetic_order": "none"}, {"method": "MS2", "program": "VASP 6.6.1", "notes": ["Its formation energy is from hcp Sc (space group P6_3/mmc, ferromagnetic in MS2, unlike the real metal) and fcc Ir (space group Fm-3m)."], "values": {"formation energy": -0.972}, "minus_measured": {"formation energy": -0.042}, "volume_above_measured_percent": -0.4, "magnetic_order": "none"}, {"method": "revTPSS", "program": "VASP 6.6.1", "notes": ["In our tests this functional took one or more elements, which it isn't run on, to energies that seem too low by over 0.1 eV per atom. A compound could do the same."], "values": {"formation energy": -0.969}, "minus_measured": {"formation energy": -0.039}, "volume_above_measured_percent": -1.0, "magnetic_order": "none"}, {"method": "r²SCAN", "program": "our DFT code", "values": {"formation energy": -1.122, "cohesive energy": 6.7}, "minus_measured": {"formation energy": -0.192, "cohesive energy": 0.37}, "volume_above_measured_percent": 0.6, "magnetic_order": "none", "vCPU_hours": 0.051, "longest_run": "Our DFT code, r²SCAN relaxation (2 atoms, 6,912 k-points, 2 steps): 13 s on 4 vCPUs (AMD EPYC)"}, {"method": "r²SCAN", "program": "VASP 6.6.1", "values": {"formation energy": -1.124, "cohesive energy": 6.68}, "minus_measured": {"formation energy": -0.194, "cohesive energy": 0.35}, "volume_above_measured_percent": 0.5, "magnetic_order": "none"}, {"method": "r²SCAN", "program": "ABINIT 10.8.3", "values": {"formation energy": -1.133}, "minus_measured": {"formation energy": -0.203}, "volume_above_measured_percent": 0.7, "magnetic_order": "none"}, {"method": "r²SCAN+D3", "program": "our DFT code", "notes": ["Its formation energy is from hcp Sc (space group P6_3/mmc, ferromagnetic in r²SCAN+D3, unlike the real metal; the moments lower it by about 40 meV per atom) and fcc Ir (space group Fm-3m)."], "values": {"formation energy": -1.142}, "minus_measured": {"formation energy": -0.212}, "volume_above_measured_percent": -1.0, "magnetic_order": "none", "vCPU_hours": 0.054, "longest_run": "Our DFT code, r²SCAN+D3 relaxation (2 atoms, 2,916 k-points, 5 steps): 11 s on 4 vCPUs (Intel Xeon)"}, {"method": "r²SCAN+D4", "program": "our DFT code", "notes": ["Its formation energy is from hcp Sc (space group P6_3/mmc, ferromagnetic in r²SCAN+D4, unlike the real metal; the moments lower it by about 40 meV per atom) and fcc Ir (space group Fm-3m)."], "values": {"formation energy": -1.139}, "minus_measured": {"formation energy": -0.209}, "volume_above_measured_percent": -0.5, "magnetic_order": "none", "vCPU_hours": 0.052, "longest_run": "Our DFT code, r²SCAN+D4 relaxation (2 atoms, 2,916 k-points, 5 steps): 11 s on 4 vCPUs (AMD EPYC)"}, {"method": "r²SCAN+rVV10", "program": "our DFT code", "notes": ["Its formation energy is from hcp Sc (space group P6_3/mmc, ferromagnetic in r²SCAN+rVV10, unlike the real metal; the moments lower it by about 40 meV per atom) and fcc Ir (space group Fm-3m)."], "values": {"formation energy": -1.105, "cohesive energy": 7.01}, "minus_measured": {"formation energy": -0.175, "cohesive energy": 0.68}, "volume_above_measured_percent": -0.4, "magnetic_order": "none", "vCPU_hours": 0.073, "longest_run": "Our DFT code, r²SCAN+rVV10 relaxation (2 atoms, 2,916 k-points, 5 steps): 16 s on 4 vCPUs (AMD EPYC)"}, {"method": "SCAN", "program": "VASP 6.6.1", "notes": ["Its formation energy is from hcp Sc (space group P6_3/mmc, ferromagnetic in SCAN, unlike the real metal) and fcc Ir (space group Fm-3m)."], "values": {"formation energy": -1.234}, "minus_measured": {"formation energy": -0.304}, "volume_above_measured_percent": -0.9, "magnetic_order": "none"}, {"method": "r²SCAN+rVV10, corrected for spin–orbit coupling", "program": "our DFT code", "structure_from": "r²SCAN+rVV10", "spin_orbit_shift_from": {"formation energy": "r²SCAN+rVV10+SOC in our DFT code", "cohesive energy": "r²SCAN+rVV10+SOC in our DFT code"}, "notes": ["Its formation energy is from hcp Sc (space group P6_3/mmc, ferromagnetic in r²SCAN+rVV10, unlike the real metal; the moments lower it by about 40 meV per atom) and fcc Ir (space group Fm-3m)."], "values": {"formation energy": -1.087, "cohesive energy": 6.62}, "minus_measured": {"formation energy": -0.157, "cohesive energy": 0.29}, "vCPU_hours": 0.036, "longest_run": "Our DFT code, r²SCAN+rVV10+SOC single point with density of states (2 atoms, 4,394 k-points): 22 s on 4 vCPUs (Intel Xeon)"}, {"method": "r²SCAN, corrected for spin–orbit coupling", "program": "our DFT code", "structure_from": "r²SCAN", "spin_orbit_shift_from": {"formation energy": "r²SCAN+SOC in our DFT code", "cohesive energy": "r²SCAN+SOC in our DFT code"}, "values": {"formation energy": -1.103, "cohesive energy": 6.3}, "minus_measured": {"formation energy": -0.173, "cohesive energy": -0.03}, "vCPU_hours": 0.038, "longest_run": "Our DFT code, r²SCAN+SOC single point with density of states (2 atoms, 4,394 k-points): 19 s on 4 vCPUs (Intel Xeon)"}], "hybrid functionals": [{"method": "B3LYP", "program": "our DFT code", "notes": ["Its formation energy is from hcp Sc (space group P6_3/mmc, ferromagnetic in the lowest state that our search found in B3LYP, unlike the real metal) and fcc Ir (space group Fm-3m)."], "values": {"formation energy": -1.355}, "minus_measured": {"formation energy": -0.425}, "volume_above_measured_percent": 3.3, "magnetic_order": "none", "vCPU_hours": 1.5, "longest_run": "Our DFT code, B3LYP relaxation (2 atoms, 1,372 k-points, 5 steps): 3.6 min on 16 vCPUs (Intel Xeon)"}, {"method": "HSE06", "program": "our DFT code", "notes": ["Its formation energy is from hcp Sc (space group P6_3/mmc, ferromagnetic in the lowest state that our search found in HSE06, unlike the real metal; the moments lower it by about 60 meV per atom) and fcc Ir (space group Fm-3m)."], "values": {"formation energy": -1.202}, "minus_measured": {"formation energy": -0.272}, "volume_above_measured_percent": -0.1, "magnetic_order": "none", "vCPU_hours": 1.6, "longest_run": "Our DFT code, HSE06 relaxation (2 atoms, 1,372 k-points, 4 steps): 3.2 min on 16 vCPUs (AMD EPYC)"}, {"method": "HSE06+D3", "program": "our DFT code", "notes": ["Its formation energy is from hcp Sc (space group P6_3/mmc, ferromagnetic in the lowest state that our search found in HSE06+D3, unlike the real metal; the moments lower it by about 60 meV per atom) and fcc Ir (space group Fm-3m)."], "values": {"formation energy": -1.27}, "minus_measured": {"formation energy": -0.34}, "volume_above_measured_percent": -4.5, "magnetic_order": "none", "vCPU_hours": 1.1, "longest_run": "Our DFT code, HSE06+D3 relaxation (2 atoms, 1,372 k-points, 5 steps): 2.1 min on 16 vCPUs (Intel Xeon)"}, {"method": "HSEsol", "program": "our DFT code", "notes": ["Its formation energy is from hcp Sc (space group P6_3/mmc, ferromagnetic in the lowest state that our search found in HSEsol, unlike the real metal) and fcc Ir (space group Fm-3m)."], "values": {"formation energy": -1.212}, "minus_measured": {"formation energy": -0.282}, "volume_above_measured_percent": -2.4, "magnetic_order": "none", "vCPU_hours": 1.1, "longest_run": "Our DFT code, HSEsol relaxation (2 atoms, 1,372 k-points, 5 steps): 1.9 min on 16 vCPUs (AMD EPYC)"}, {"method": "PBE0", "program": "our DFT code", "notes": ["Its formation energy is from hcp Sc (space group P6_3/mmc, ferromagnetic in the lowest state that our search found in PBE0, unlike the real metal) and fcc Ir (space group Fm-3m)."], "values": {"formation energy": -1.234}, "minus_measured": {"formation energy": -0.304}, "volume_above_measured_percent": -0.1, "magnetic_order": "none", "vCPU_hours": 1.4, "longest_run": "Our DFT code, PBE0 single point (2 atoms, 1,372 k-points, spin-polarised): 1.8 min on 16 vCPUs (Intel Xeon)"}, {"method": "r²SCAN0", "program": "our DFT code", "notes": ["Its formation energy is from hcp Sc (space group P6_3/mmc, ferromagnetic in the lowest state that our search found in r²SCAN0, unlike the real metal) and fcc Ir (space group Fm-3m)."], "values": {"formation energy": -1.323}, "minus_measured": {"formation energy": -0.393}, "volume_above_measured_percent": -0.8, "magnetic_order": "none", "vCPU_hours": 1.4, "longest_run": "Our DFT code, r²SCAN0 relaxation (2 atoms, 1,372 k-points, 5 steps): 1.9 min on 16 vCPUs (AMD EPYC)"}, {"method": "r²SCANh", "program": "our DFT code", "notes": ["Its formation energy is from hcp Sc (space group P6_3/mmc, ferromagnetic in the lowest state that our search found in r²SCANh, unlike the real metal; the moments lower it by about 75 meV per atom) and fcc Ir (space group Fm-3m)."], "values": {"formation energy": -1.201}, "minus_measured": {"formation energy": -0.271}, "volume_above_measured_percent": 0.0, "magnetic_order": "none", "vCPU_hours": 1.8, "longest_run": "Our DFT code, r²SCANh single point (2 atoms, 1,372 k-points, spin-polarised): 3.0 min on 16 vCPUs (Intel Xeon)"}, {"method": "HSE06, corrected for spin–orbit coupling", "program": "our DFT code", "structure_from": "HSE06", "spin_orbit_shift_from": {"formation energy": "r²SCAN+SOC in our DFT code"}, "notes": ["Its formation energy is from hcp Sc (space group P6_3/mmc, ferromagnetic in the lowest state that our search found in HSE06, unlike the real metal; the moments lower it by about 60 meV per atom) and fcc Ir (space group Fm-3m)."], "values": {"formation energy": -1.184}, "minus_measured": {"formation energy": -0.254}, "vCPU_hours": 0.037, "longest_run": "Our DFT code, r²SCAN+SOC single point with density of states (2 atoms, 4,394 k-points): 21 s on 4 vCPUs (Intel Xeon)"}], "the RPA": [{"method": "RPA", "program": "VASP 6.6.1", "structure_from": "r²SCAN", "uncertainty_of_the_calculation": {"formation energy": 0.03, "cohesive energy": 0.19}, "notes": ["The RPA's orbitals, r²SCAN's and not PBEsol's, were chosen here partly because they matched measured energies and volumes slightly better, in tests that may have included this crystal."], "values": {"formation energy": -1.08, "cohesive energy": 6.67}, "minus_measured": {"formation energy": -0.15, "cohesive energy": 0.34}}]}, "without_a_value": [{"methods": ["r²SCAN-L in VASP"], "why": "Our set-up doesn't run it."}, {"methods": ["OFR2 in VASP"], "why": "Our set-up doesn't run it."}, {"methods": ["AFQMC on cohesion, on r²SCAN in our DFT code"], "why": "Our set-up doesn't run it: As it's set up here, AFQMC walks closed shells at one k-point, so it takes only an insulator without moments, and this crystal isn't one."}, {"methods": ["diffusion Monte Carlo on cohesion, on r²SCAN in our DFT code"], "why": "Our set-up doesn't run it: As it's set up here, diffusion Monte Carlo takes only an insulator without moments, and this crystal isn't one."}]}